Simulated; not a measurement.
{"formula": "ReSi", "space_group": "P2_13", "property": "cell", "units": {"volume": "Å³ per atom", "a": "Å"}, "notes": ["The measured volume is a single paper's, mostly at room temperature, and other papers' can differ from it by 1 or 2%.", "A calculated cell leaves out zero-point and thermal expansion, unless its method names them.", "The starting structure is a measured one from the Crystallography Open Database, with 8 atoms in the primitive cell.", "A method without structure_from relaxed the crystal itself. Its time sums all of its runs on this crystal, with any search of magnetic orders. A method with structure_from starts from that ground state, whose runs its time leaves out, and so does one with relaxed_again_from, which then relaxes the crystal by its own method. Runs on elements and free atoms, which many crystals share, are mostly left out too. Machines differ, so like runs' times can differ severalfold. K-points are counted before symmetry."], "measured": [{"quantity": "volume", "value": 13.61, "conditions": "at an unlisted temperature", "source": "McNees and Searcy, Journal of the American Chemical Society 77, 5290, 1955; COD 4124670"}, {"quantity": "a", "value": 4.775, "conditions": "at an unlisted temperature", "source": "McNees and Searcy, Journal of the American Chemical Society 77, 5290, 1955; COD 4124670"}], "calculated": {"learned potentials": [{"method": "MACE-MPA-0 (a learned potential that was trained on PBE), at its own relaxed structure and not DFT's", "program": "UPET 0.3.1; MACE 0.3.16; ASE 3.30", "calculation": "a look by learned potentials", "values": {"volume": 13.97}, "minus_measured": {"volume": 0.36}, "vCPU_hours": 0.22, "longest_run": "The learned potentials MACE-MPA-0, PET-MAD, PET-OMat and PET-OMATPES, relaxation in each (22 atoms): 43 s on 4 vCPUs (Intel Xeon)", "time_is_shared_with": ["PET-MAD", "PET-OMATPES", "PET-OMat"]}, {"method": "PET-MAD (a learned potential that was trained on r²SCAN), at its own relaxed structure and not DFT's", "program": "UPET 0.3.1; MACE 0.3.16; ASE 3.30", "calculation": "a look by learned potentials", "values": {"volume": 13.62}, "minus_measured": {"volume": 0.01}, "vCPU_hours": 0.22, "longest_run": "The learned potentials MACE-MPA-0, PET-MAD, PET-OMat and PET-OMATPES, relaxation in each (22 atoms): 43 s on 4 vCPUs (Intel Xeon)", "time_is_shared_with": ["PET-OMATPES", "PET-OMat", "MACE-MPA-0"]}, {"method": "PET-OMat (a learned potential that was trained on PBE), at its own relaxed structure and not DFT's", "program": "UPET 0.3.1; MACE 0.3.16; ASE 3.30", "calculation": "a look by learned potentials", "values": {"volume": 13.89}, "minus_measured": {"volume": 0.28}, "vCPU_hours": 0.22, "longest_run": "The learned potentials MACE-MPA-0, PET-MAD, PET-OMat and PET-OMATPES, relaxation in each (22 atoms): 43 s on 4 vCPUs (Intel Xeon)", "time_is_shared_with": ["PET-MAD", "PET-OMATPES", "MACE-MPA-0"]}, {"method": "PET-OMATPES (a learned potential that was trained on r²SCAN), at its own relaxed structure and not DFT's", "program": "UPET 0.3.1; MACE 0.3.16; ASE 3.30", "calculation": "a look by learned potentials", "values": {"volume": 13.61}, "minus_measured": {"volume": 0.0}, "vCPU_hours": 0.22, "longest_run": "The learned potentials MACE-MPA-0, PET-MAD, PET-OMat and PET-OMATPES, relaxation in each (22 atoms): 43 s on 4 vCPUs (Intel Xeon)", "time_is_shared_with": ["PET-MAD", "PET-OMat", "MACE-MPA-0"]}], "the local density approximation": [{"method": "LDA", "program": "our DFT code", "values": {"volume": 13.26, "a": 4.733}, "minus_measured": {"volume": -0.35, "a": -0.042}, "volume_above_measured_percent": -2.6, "vCPU_hours": 0.28, "longest_run": "Our DFT code, LDA single point (16 atoms, 216 k-points, spin-polarised, light settings): 28 s on 16 vCPUs (Intel Xeon)"}], "GGAs": [{"method": "BLYP", "program": "our DFT code", "values": {"volume": 14.51, "a": 4.878}, "minus_measured": {"volume": 0.9, "a": 0.103}, "volume_above_measured_percent": 6.6, "vCPU_hours": 0.25, "longest_run": "Our DFT code, BLYP single point (16 atoms, 216 k-points, spin-polarised, light settings): 24 s on 16 vCPUs (Intel Xeon)"}, {"method": "PBE", "program": "VASP 6.6.1", "values": {"volume": 13.81, "a": 4.798}, "minus_measured": {"volume": 0.2, "a": 0.023}, "volume_above_measured_percent": 1.5}, {"method": "PBE", "program": "our DFT code", "values": {"volume": 13.8, "a": 4.797}, "minus_measured": {"volume": 0.19, "a": 0.022}, "volume_above_measured_percent": 1.4, "vCPU_hours": 0.41, "longest_run": "Our DFT code, PBE single point (16 atoms, 216 k-points, spin-polarised, light settings): 35 s on 16 vCPUs (AMD EPYC)"}, {"method": "PBEsol", "program": "our DFT code", "values": {"volume": 13.46, "a": 4.758}, "minus_measured": {"volume": -0.15, "a": -0.017}, "volume_above_measured_percent": -1.1, "vCPU_hours": 0.22, "longest_run": "Our DFT code, PBEsol single point (16 atoms, 216 k-points, spin-polarised, light settings): 12 s on 16 vCPUs (Intel Xeon)"}, {"method": "revPBE", "program": "our DFT code", "values": {"volume": 13.92, "a": 4.811}, "minus_measured": {"volume": 0.31, "a": 0.036}, "volume_above_measured_percent": 2.3, "vCPU_hours": 0.32, "longest_run": "Our DFT code, revPBE single point (16 atoms, 216 k-points, spin-polarised, light settings): 32 s on 16 vCPUs (Intel Xeon)"}, {"method": "RPBE", "program": "our DFT code", "values": {"volume": 13.97, "a": 4.817}, "minus_measured": {"volume": 0.36, "a": 0.042}, "volume_above_measured_percent": 2.6, "vCPU_hours": 0.18, "longest_run": "Our DFT code, RPBE single point (8 atoms, 250 k-points, spin-polarised, light settings): 10 s on 4 vCPUs (AMD EPYC)"}], "GGAs with dispersion forces": [{"method": "BEEF-vdW", "program": "VASP 6.6.1", "values": {"volume": 13.77, "a": 4.794}, "minus_measured": {"volume": 0.16, "a": 0.019}, "volume_above_measured_percent": 1.2}, {"method": "optB86b-vdW", "program": "VASP 6.6.1", "values": {"volume": 13.71, "a": 4.787}, "minus_measured": {"volume": 0.1, "a": 0.012}, "volume_above_measured_percent": 0.7}, {"method": "optB88-vdW", "program": "VASP 6.6.1", "values": {"volume": 13.95, "a": 4.815}, "minus_measured": {"volume": 0.34, "a": 0.04}, "volume_above_measured_percent": 2.5}, {"method": "PBE+D3", "program": "our DFT code", "values": {"volume": 13.44, "a": 4.755}, "minus_measured": {"volume": -0.17, "a": -0.02}, "volume_above_measured_percent": -1.3, "vCPU_hours": 0.22, "longest_run": "Our DFT code, PBE+D3 single point (16 atoms, 216 k-points, spin-polarised, light settings): 14 s on 16 vCPUs (Intel Xeon)"}, {"method": "rev-vdW-DF2", "program": "VASP 6.6.1", "values": {"volume": 13.72, "a": 4.788}, "minus_measured": {"volume": 0.11, "a": 0.013}, "volume_above_measured_percent": 0.8}, {"method": "revPBE+D3", "program": "our DFT code", "values": {"volume": 13.24, "a": 4.731}, "minus_measured": {"volume": -0.37, "a": -0.044}, "volume_above_measured_percent": -2.7, "vCPU_hours": 0.27, "longest_run": "Our DFT code, revPBE+D3 single point (16 atoms, 216 k-points, spin-polarised, light settings): 16 s on 16 vCPUs (Intel Xeon)"}, {"method": "rVV10", "program": "VASP 6.6.1", "values": {"volume": 14.1, "a": 4.832}, "minus_measured": {"volume": 0.49, "a": 0.057}, "volume_above_measured_percent": 3.6}, {"method": "vdW-DF-cx", "program": "VASP 6.6.1", "values": {"volume": 13.58, "a": 4.772}, "minus_measured": {"volume": -0.03, "a": -0.003}, "volume_above_measured_percent": -0.2}, {"method": "vdW-DF2", "program": "VASP 6.6.1", "values": {"volume": 14.78, "a": 4.908}, "minus_measured": {"volume": 1.17, "a": 0.133}, "volume_above_measured_percent": 8.6}, {"method": "vdW-DF3-opt2", "program": "VASP 6.6.1", "values": {"volume": 13.69, "a": 4.785}, "minus_measured": {"volume": 0.08, "a": 0.01}, "volume_above_measured_percent": 0.6}], "meta-GGAs": [{"method": "MS2", "program": "VASP 6.6.1", "values": {"volume": 13.4, "a": 4.751}, "minus_measured": {"volume": -0.21, "a": -0.024}, "volume_above_measured_percent": -1.5}, {"method": "revTPSS", "program": "VASP 6.6.1", "values": {"volume": 13.39, "a": 4.749}, "minus_measured": {"volume": -0.22, "a": -0.026}, "volume_above_measured_percent": -1.6}, {"method": "r²SCAN", "program": "our DFT code", "values": {"volume": 13.55, "a": 4.768}, "minus_measured": {"volume": -0.06, "a": -0.007}, "volume_above_measured_percent": -0.4, "vCPU_hours": 0.41, "longest_run": "Our DFT code, r²SCAN single point (16 atoms, 216 k-points, spin-polarised, light settings): 24 s on 16 vCPUs (Intel Xeon)"}, {"method": "r²SCAN", "program": "VASP 6.6.1", "values": {"volume": 13.54, "a": 4.767}, "minus_measured": {"volume": -0.07, "a": -0.008}, "volume_above_measured_percent": -0.5}, {"method": "r²SCAN", "program": "ABINIT 10.8.3", "values": {"volume": 13.54, "a": 4.766}, "minus_measured": {"volume": -0.07, "a": -0.009}, "volume_above_measured_percent": -0.5}, {"method": "r²SCAN+D3", "program": "our DFT code", "values": {"volume": 13.39, "a": 4.749}, "minus_measured": {"volume": -0.22, "a": -0.026}, "volume_above_measured_percent": -1.6, "vCPU_hours": 0.54, "longest_run": "Our DFT code, r²SCAN+D3 single point (8 atoms, 432 k-points, spin-polarised, light settings): 35 s on 16 vCPUs (AMD EPYC)"}, {"method": "r²SCAN+D4", "program": "our DFT code", "values": {"volume": 13.46, "a": 4.757}, "minus_measured": {"volume": -0.15, "a": -0.018}, "volume_above_measured_percent": -1.1, "vCPU_hours": 0.69, "longest_run": "Our DFT code, r²SCAN+D4 single point (16 atoms, 216 k-points, spin-polarised, light settings): 43 s on 16 vCPUs (AMD EPYC)"}, {"method": "r²SCAN+rVV10", "program": "our DFT code", "values": {"volume": 13.48, "a": 4.759}, "minus_measured": {"volume": -0.13, "a": -0.016}, "volume_above_measured_percent": -1.0, "vCPU_hours": 0.42, "longest_run": "Our DFT code, r²SCAN+rVV10 single point (16 atoms, 216 k-points, spin-polarised, light settings): 34 s on 16 vCPUs (Intel Xeon)"}], "hybrid functionals": [{"method": "B3LYP", "program": "our DFT code", "values": {"volume": 14.0, "a": 4.82}, "minus_measured": {"volume": 0.39, "a": 0.045}, "volume_above_measured_percent": 2.9, "vCPU_hours": 2.7, "longest_run": "Our DFT code, B3LYP single point (8 atoms, 108 k-points, spin-polarised): 7.0 min on 16 vCPUs (AMD EPYC)"}, {"method": "HSE06", "program": "our DFT code", "values": {"volume": 13.43, "a": 4.754}, "minus_measured": {"volume": -0.18, "a": -0.021}, "volume_above_measured_percent": -1.3, "vCPU_hours": 1.1, "longest_run": "Our DFT code, HSE06 single point (8 atoms, 108 k-points, spin-polarised): 81 s on 16 vCPUs (Intel Xeon)"}, {"method": "HSE06+D3", "program": "our DFT code", "values": {"volume": 12.99, "a": 4.702}, "minus_measured": {"volume": -0.62, "a": -0.073}, "volume_above_measured_percent": -4.5, "vCPU_hours": 1.2, "longest_run": "Our DFT code, HSE06+D3 relaxation (8 atoms, 108 k-points, 5 steps): 75 s on 16 vCPUs (AMD EPYC)"}, {"method": "HSEsol", "program": "our DFT code", "values": {"volume": 13.24, "a": 4.731}, "minus_measured": {"volume": -0.37, "a": -0.044}, "volume_above_measured_percent": -2.7, "vCPU_hours": 1.7, "longest_run": "Our DFT code, HSEsol single point (8 atoms, 108 k-points, spin-polarised): 3.6 min on 16 vCPUs (AMD EPYC)"}, {"method": "PBE0", "program": "our DFT code", "values": {"volume": 13.43, "a": 4.754}, "minus_measured": {"volume": -0.18, "a": -0.021}, "volume_above_measured_percent": -1.3, "vCPU_hours": 1.4, "longest_run": "Our DFT code, PBE0 relaxation (8 atoms, 108 k-points, 4 steps): 1.7 min on 16 vCPUs (Intel Xeon)"}, {"method": "r²SCAN0", "program": "our DFT code", "values": {"volume": 13.28, "a": 4.736}, "minus_measured": {"volume": -0.33, "a": -0.039}, "volume_above_measured_percent": -2.4, "vCPU_hours": 1.1, "longest_run": "Our DFT code, r²SCAN0 single point (8 atoms, 108 k-points, spin-polarised): 51 s on 16 vCPUs (AMD EPYC)"}, {"method": "r²SCANh", "program": "our DFT code", "values": {"volume": 13.44, "a": 4.755}, "minus_measured": {"volume": -0.17, "a": -0.02}, "volume_above_measured_percent": -1.3, "vCPU_hours": 1.2, "longest_run": "Our DFT code, r²SCANh single point (8 atoms, 108 k-points, spin-polarised): 74 s on 16 vCPUs (Intel Xeon)"}]}, "without_a_value": [{"methods": ["HSE06 in VASP"], "why": "Our set-up doesn't run it."}, {"methods": ["AM05 in VASP"], "why": "Our set-up doesn't run it."}, {"methods": ["LAK in VASP"], "why": "Our set-up doesn't run it."}, {"methods": ["PBEsol in VASP"], "why": "Our set-up doesn't run it."}, {"methods": ["SCAN in VASP"], "why": "Our set-up doesn't run it."}, {"methods": ["r²SCAN-L in VASP"], "why": "Our set-up doesn't run it."}, {"methods": ["OFR2 in VASP"], "why": "Our set-up doesn't run it."}]}